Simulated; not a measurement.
{"formula": "TmAs", "space_group": "Fm-3m", "property": "magnetic order and moments", "units": {}, "notes": ["The measured volume is a single paper's, mostly at room temperature, and other papers' can differ from it by 1 or 2%.", "The starting structure is a measured one from the Crystallography Open Database, with 2 atoms in the primitive cell.", "Our PAW files hold the 4f electrons of Tm in the core, as those of a trivalent ion, so its 4f moments and levels are left out unless a method treats that shell by name.", "A method without structure_from relaxed the crystal itself. Its time sums all of its runs on this crystal, with any search of magnetic orders. A method with structure_from starts from that ground state, whose runs its time leaves out, and so does one with relaxed_again_from, which then relaxes the crystal by its own method. Runs on elements and free atoms, which many crystals share, are mostly left out too. Machines differ, so like runs' times can differ severalfold. K-points are counted before symmetry."], "measured": [{"quantity": "magnetic order", "value": "none", "conditions": "at 4.2 K, by magnetic susceptibility", "source": "Guertin et al., Physical Review B, 1975", "remark": "The calculation holds the 4f electrons of Tm in the core, and so leaves out their moments."}], "calculated": {"the local density approximation": [{"method": "LDA, among collinear orders", "program": "our DFT code", "values": {"magnetic order": "none"}, "volume_above_measured_percent": -6.0, "vCPU_hours": 0.023, "longest_run": "Our DFT code, LDA relaxation (2 atoms, 17×17×17 k-mesh, 2 steps): 6 s on 4 vCPUs (Intel Xeon)"}], "GGAs": [{"method": "AM05, among collinear orders", "program": "VASP 6.6.1", "values": {"magnetic order": "none"}, "volume_above_measured_percent": -2.8}, {"method": "BLYP, among collinear orders", "program": "our DFT code", "values": {"magnetic order": "none"}, "volume_above_measured_percent": 6.3, "vCPU_hours": 0.038, "longest_run": "Our DFT code, BLYP relaxation (2 atoms, 16×16×16 k-mesh, 4 steps): 10 s on 4 vCPUs (Intel Xeon)"}, {"method": "PBE, among collinear orders", "program": "VASP 6.6.1", "values": {"magnetic order": "none"}, "volume_above_measured_percent": 1.5}, {"method": "PBE, among collinear orders", "program": "our DFT code", "values": {"magnetic order": "none"}, "volume_above_measured_percent": 1.4, "vCPU_hours": 0.022, "longest_run": "Our DFT code, PBE relaxation (2 atoms, 2,000 k-points, 4 steps): 7 s on 4 vCPUs (Intel Xeon)"}, {"method": "PBEsol, among collinear orders", "program": "our DFT code", "values": {"magnetic order": "none"}, "volume_above_measured_percent": -2.9, "vCPU_hours": 0.027, "longest_run": "Our DFT code, PBEsol relaxation (2 atoms, 2,000 k-points, 7 steps): 10 s on 4 vCPUs (Intel Xeon)"}, {"method": "PBEsol, among collinear orders", "program": "VASP 6.6.1", "values": {"magnetic order": "none"}, "volume_above_measured_percent": -2.8}, {"method": "revPBE, among collinear orders", "program": "our DFT code", "values": {"magnetic order": "none"}, "volume_above_measured_percent": 3.6, "vCPU_hours": 0.034, "longest_run": "Our DFT code, revPBE relaxation (2 atoms, 2,000 k-points, 7 steps): 11 s on 4 vCPUs (Intel Xeon)"}, {"method": "RPBE, among collinear orders", "program": "our DFT code", "values": {"magnetic order": "none"}, "volume_above_measured_percent": 4.4, "vCPU_hours": 0.026, "longest_run": "Our DFT code, RPBE relaxation (2 atoms, 2,000 k-points, 7 steps): 6 s on 4 vCPUs (AMD EPYC)"}], "GGAs with dispersion forces": [{"method": "BEEF-vdW, among collinear orders", "program": "VASP 6.6.1", "values": {"magnetic order": "none"}, "volume_above_measured_percent": 2.4}, {"method": "optB86b-vdW, among collinear orders", "program": "VASP 6.6.1", "values": {"magnetic order": "none"}, "volume_above_measured_percent": -0.8}, {"method": "optB88-vdW, among collinear orders", "program": "VASP 6.6.1", "values": {"magnetic order": "none"}, "volume_above_measured_percent": 0.7}, {"method": "PBE+D3, among collinear orders", "program": "our DFT code", "values": {"magnetic order": "none"}, "volume_above_measured_percent": -2.2, "vCPU_hours": 0.024, "longest_run": "Our DFT code, PBE+D3 relaxation (2 atoms, 2,000 k-points, 7 steps): 7 s on 4 vCPUs (AMD EPYC)"}, {"method": "rev-vdW-DF2, among collinear orders", "program": "VASP 6.6.1", "values": {"magnetic order": "none"}, "volume_above_measured_percent": -0.6}, {"method": "revPBE+D3, among collinear orders", "program": "our DFT code", "values": {"magnetic order": "none"}, "volume_above_measured_percent": -3.3, "vCPU_hours": 0.024, "longest_run": "Our DFT code, revPBE+D3 relaxation (2 atoms, 2,000 k-points, 7 steps): 7 s on 4 vCPUs (AMD EPYC)"}, {"method": "rVV10, among collinear orders", "program": "VASP 6.6.1", "values": {"magnetic order": "none"}, "volume_above_measured_percent": 3.6}, {"method": "vdW-DF-cx, among collinear orders", "program": "VASP 6.6.1", "values": {"magnetic order": "none"}, "volume_above_measured_percent": -2.1}, {"method": "vdW-DF2, among collinear orders", "program": "VASP 6.6.1", "values": {"magnetic order": "none"}, "volume_above_measured_percent": 9.2}, {"method": "vdW-DF3-opt2, among collinear orders", "program": "VASP 6.6.1", "values": {"magnetic order": "none"}, "volume_above_measured_percent": -1.0}], "meta-GGAs": [{"method": "LAK, among collinear orders", "program": "VASP 6.6.1", "values": {"magnetic order": "none"}, "volume_above_measured_percent": 4.2}, {"method": "MS2, among collinear orders", "program": "VASP 6.6.1", "values": {"magnetic order": "none"}, "volume_above_measured_percent": -1.9}, {"method": "OFR2, among collinear orders", "program": "VASP 6.6.1", "values": {"magnetic order": "none"}, "volume_above_measured_percent": -2.1}, {"method": "revTPSS, among collinear orders", "program": "VASP 6.6.1", "values": {"magnetic order": "none"}, "volume_above_measured_percent": -1.2}, {"method": "r²SCAN+D3, among collinear orders", "program": "our DFT code", "values": {"magnetic order": "none"}, "volume_above_measured_percent": -1.3, "vCPU_hours": 0.039, "longest_run": "Our DFT code, r²SCAN+D3 relaxation (2 atoms, 2,000 k-points, 7 steps): 10 s on 4 vCPUs (AMD EPYC)"}, {"method": "r²SCAN+D4, among collinear orders", "program": "our DFT code", "values": {"magnetic order": "none"}, "volume_above_measured_percent": -0.6, "vCPU_hours": 0.039, "longest_run": "Our DFT code, r²SCAN+D4 relaxation (2 atoms, 17×17×17 k-mesh, 4 steps): 16 s on 4 vCPUs (Intel Xeon)"}, {"method": "r²SCAN+rVV10, among collinear orders", "program": "our DFT code", "values": {"magnetic order": "none"}, "volume_above_measured_percent": -1.0, "vCPU_hours": 0.057, "longest_run": "Our DFT code, r²SCAN+rVV10 relaxation (2 atoms, 17×17×17 k-mesh, 4 steps): 19 s on 4 vCPUs (Intel Xeon)"}, {"method": "r²SCAN, among collinear orders", "program": "our DFT code", "values": {"magnetic order": "none"}, "volume_above_measured_percent": 0.3, "vCPU_hours": 0.044, "longest_run": "Our DFT code, r²SCAN relaxation (2 atoms, 17×17×17 k-mesh, 4 steps): 17 s on 4 vCPUs (Intel Xeon)"}, {"method": "r²SCAN, among collinear orders", "program": "VASP 6.6.1", "values": {"magnetic order": "none"}, "volume_above_measured_percent": 0.4}, {"method": "SCAN, among collinear orders", "program": "VASP 6.6.1", "values": {"magnetic order": "none"}, "volume_above_measured_percent": -0.8}], "hybrid functionals": [{"method": "B3LYP, among a few collinear orders from r²SCAN's search", "program": "our DFT code", "values": {"magnetic order": "none"}, "volume_above_measured_percent": 4.3, "vCPU_hours": 1.4, "longest_run": "Our DFT code, B3LYP relaxation (2 atoms, 1,024 k-points, 5 steps): 5.0 min on 16 vCPUs (Intel Xeon)"}, {"method": "HSE06+D3, among a few collinear orders from r²SCAN's search", "program": "our DFT code", "values": {"magnetic order": "none"}, "volume_above_measured_percent": -4.2, "vCPU_hours": 0.66, "longest_run": "Our DFT code, HSE06+D3 relaxation (2 atoms, 1,024 k-points, 5 steps): 2.2 min on 16 vCPUs (Intel Xeon)"}, {"method": "HSE06, among a few collinear orders from r²SCAN's search", "program": "our DFT code", "values": {"magnetic order": "none"}, "volume_above_measured_percent": 0.6, "vCPU_hours": 0.66, "longest_run": "Our DFT code, HSE06 relaxation (2 atoms, 1,024 k-points, 4 steps): 2.3 min on 16 vCPUs (Intel Xeon)"}, {"method": "HSEsol, among a few collinear orders from r²SCAN's search", "program": "our DFT code", "values": {"magnetic order": "none"}, "volume_above_measured_percent": -2.4, "vCPU_hours": 0.87, "longest_run": "Our DFT code, HSEsol relaxation (2 atoms, 1,024 k-points, 5 steps): 3.1 min on 16 vCPUs (AMD EPYC)"}, {"method": "PBE0, among a few collinear orders from r²SCAN's search", "program": "our DFT code", "values": {"magnetic order": "none"}, "volume_above_measured_percent": 0.6, "vCPU_hours": 0.5, "longest_run": "Our DFT code, PBE0 relaxation (2 atoms, 1,024 k-points, 4 steps): 1.7 min on 16 vCPUs (AMD EPYC)"}, {"method": "r²SCAN0, among a few collinear orders from r²SCAN's search", "program": "our DFT code", "values": {"magnetic order": "none"}, "volume_above_measured_percent": 0.1, "vCPU_hours": 0.93, "longest_run": "Our DFT code, r²SCAN0 relaxation (2 atoms, 1,024 k-points, 4 steps): 3.3 min on 16 vCPUs (Intel Xeon)"}, {"method": "r²SCANh, among a few collinear orders from r²SCAN's search", "program": "our DFT code", "values": {"magnetic order": "none"}, "volume_above_measured_percent": 0.3, "vCPU_hours": 0.27, "longest_run": "Our DFT code, r²SCANh relaxation (2 atoms, 1,024 k-points, 2 steps): 50 s on 16 vCPUs (AMD EPYC)"}]}, "without_a_value": [{"methods": ["HSE06 in VASP"], "why": "Our set-up doesn't run it."}, {"methods": ["r²SCAN in ABINIT"], "why": "Our set-up doesn't run it."}, {"methods": ["r²SCAN-L in VASP"], "why": "Our set-up doesn't run it."}]}